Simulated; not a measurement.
{"formula": "Co2FeGa", "space_group": "Fm-3m", "property": "magnetic order and moments", "units": {"net spin moment": "μB per formula unit"}, "notes": ["A measured moment includes the orbital part, which a calculation without spin–orbit coupling leaves out.", "The measured volume is a single paper's, mostly at room temperature, and other papers' can differ from it by 1 or 2%.", "The starting structure is a measured one from the Crystallography Open Database, with 4 atoms in the primitive cell.", "Each ground state has the lowest of a few collinear magnetic orders, which needn't be the real crystal's.", "A method without structure_from relaxed the crystal itself. Its time sums all of its runs on this crystal, with any search of magnetic orders. A method with structure_from starts from that ground state, whose runs its time leaves out, and so does one with relaxed_again_from, which then relaxes the crystal by its own method. Runs on elements and free atoms, which many crystals share, are mostly left out too. Machines differ, so like runs' times can differ severalfold. K-points are counted before symmetry."], "measured": [{"quantity": "net moment", "value": 5.04, "source": "quoted by Kandpal et al., arXiv:cond-mat/0611179, 2006"}], "calculated": {"the local density approximation": [{"method": "LDA, of the spins alone", "program": "our DFT code", "values": {"net spin moment": 4.87}, "minus_measured": {"net spin moment": -0.17}, "volume_above_measured_percent": -8.4, "magnetic_order": "ferromagnetic", "vCPU_hours": 0.33, "longest_run": "Our DFT code, LDA single point (8 atoms, 512 k-points, spin-polarised, light settings): 41 s on 4 vCPUs (Intel Xeon)"}], "GGAs": [{"method": "AM05, of the spins alone", "program": "VASP 6.6.1", "values": {"net spin moment": 4.97}, "minus_measured": {"net spin moment": -0.07}, "volume_above_measured_percent": -5.5, "magnetic_order": "ferromagnetic"}, {"method": "BLYP, of the spins alone", "program": "our DFT code", "values": {"net spin moment": 5.03}, "minus_measured": {"net spin moment": -0.01}, "volume_above_measured_percent": 3.7, "magnetic_order": "ferromagnetic", "vCPU_hours": 0.35, "longest_run": "Our DFT code, BLYP single point (16 atoms, 216 k-points, spin-polarised, light settings): 25 s on 16 vCPUs (Intel Xeon)"}, {"method": "PBE, of the spins alone", "program": "VASP 6.6.1", "values": {"net spin moment": 5.03}, "minus_measured": {"net spin moment": -0.01}, "volume_above_measured_percent": -0.8, "magnetic_order": "ferromagnetic"}, {"method": "PBE, of the spins alone", "program": "our DFT code", "values": {"net spin moment": 5.02}, "minus_measured": {"net spin moment": -0.02}, "volume_above_measured_percent": -0.9, "magnetic_order": "ferromagnetic", "vCPU_hours": 0.26, "longest_run": "Our DFT code, PBE single point (16 atoms, 216 k-points, spin-polarised, light settings): 27 s on 4 vCPUs (Intel Xeon)"}, {"method": "PBEsol, of the spins alone", "program": "our DFT code", "values": {"net spin moment": 4.99}, "minus_measured": {"net spin moment": -0.05}, "volume_above_measured_percent": -5.2, "magnetic_order": "ferromagnetic", "vCPU_hours": 0.3, "longest_run": "Our DFT code, PBEsol single point (8 atoms, 512 k-points, spin-polarised, light settings): 30 s on 4 vCPUs (Intel Xeon)"}, {"method": "PBEsol, of the spins alone", "program": "VASP 6.6.1", "values": {"net spin moment": 4.99}, "minus_measured": {"net spin moment": -0.05}, "volume_above_measured_percent": -5.1, "magnetic_order": "ferromagnetic"}, {"method": "revPBE, of the spins alone", "program": "our DFT code", "values": {"net spin moment": 5.04}, "minus_measured": {"net spin moment": 0.0}, "volume_above_measured_percent": 1.0, "magnetic_order": "ferromagnetic", "vCPU_hours": 0.25, "longest_run": "Our DFT code, revPBE single point (16 atoms, 216 k-points, spin-polarised, light settings): 27 s on 4 vCPUs (Intel Xeon)"}, {"method": "RPBE, of the spins alone", "program": "our DFT code", "values": {"net spin moment": 5.05}, "minus_measured": {"net spin moment": 0.01}, "volume_above_measured_percent": 1.8, "magnetic_order": "ferromagnetic", "vCPU_hours": 0.25, "longest_run": "Our DFT code, RPBE single point (16 atoms, 216 k-points, spin-polarised, light settings): 24 s on 4 vCPUs (Intel Xeon)"}], "GGAs with dispersion forces": [{"method": "BEEF-vdW, of the spins alone", "program": "VASP 6.6.1", "values": {"net spin moment": 5.06}, "minus_measured": {"net spin moment": 0.02}, "volume_above_measured_percent": 0.7, "magnetic_order": "ferromagnetic"}, {"method": "optB86b-vdW, of the spins alone", "program": "VASP 6.6.1", "values": {"net spin moment": 5.02}, "minus_measured": {"net spin moment": -0.02}, "volume_above_measured_percent": -3.2, "magnetic_order": "ferromagnetic"}, {"method": "optB88-vdW, of the spins alone", "program": "VASP 6.6.1", "values": {"net spin moment": 5.01}, "minus_measured": {"net spin moment": -0.03}, "volume_above_measured_percent": -1.4, "magnetic_order": "ferromagnetic"}, {"method": "PBE+D3, of the spins alone", "program": "our DFT code", "values": {"net spin moment": 5.01}, "minus_measured": {"net spin moment": -0.03}, "volume_above_measured_percent": -3.8, "magnetic_order": "ferromagnetic", "vCPU_hours": 0.38, "longest_run": "Our DFT code, PBE+D3 single point (8 atoms, 512 k-points, spin-polarised, light settings): 37 s on 4 vCPUs (Intel Xeon)"}, {"method": "rev-vdW-DF2, of the spins alone", "program": "VASP 6.6.1", "values": {"net spin moment": 5.01}, "minus_measured": {"net spin moment": -0.03}, "volume_above_measured_percent": -2.8, "magnetic_order": "ferromagnetic"}, {"method": "revPBE+D3, of the spins alone", "program": "our DFT code", "values": {"net spin moment": 5.01}, "minus_measured": {"net spin moment": -0.03}, "volume_above_measured_percent": -4.6, "magnetic_order": "ferromagnetic", "vCPU_hours": 0.39, "longest_run": "Our DFT code, revPBE+D3 single point (8 atoms, 512 k-points, spin-polarised, light settings): 38 s on 4 vCPUs (Intel Xeon)"}, {"method": "rVV10, of the spins alone", "program": "VASP 6.6.1", "values": {"net spin moment": 5.01}, "minus_measured": {"net spin moment": -0.03}, "volume_above_measured_percent": 0.5, "magnetic_order": "ferromagnetic"}, {"method": "vdW-DF-cx, of the spins alone", "program": "VASP 6.6.1", "values": {"net spin moment": 5.01}, "minus_measured": {"net spin moment": -0.03}, "volume_above_measured_percent": -4.4, "magnetic_order": "ferromagnetic"}, {"method": "vdW-DF2, of the spins alone", "program": "VASP 6.6.1", "values": {"net spin moment": 5.02}, "minus_measured": {"net spin moment": -0.02}, "volume_above_measured_percent": 6.4, "magnetic_order": "ferromagnetic"}, {"method": "vdW-DF3-opt2, of the spins alone", "program": "VASP 6.6.1", "values": {"net spin moment": 5.01}, "minus_measured": {"net spin moment": -0.03}, "volume_above_measured_percent": -3.2, "magnetic_order": "ferromagnetic"}], "meta-GGAs": [{"method": "LAK, of the spins alone", "program": "VASP 6.6.1", "values": {"net spin moment": 5.63}, "minus_measured": {"net spin moment": 0.59}, "volume_above_measured_percent": 2.7, "magnetic_order": "ferromagnetic"}, {"method": "MS2, of the spins alone", "program": "VASP 6.6.1", "notes": ["In our tests on magnetic metals, MS2's runs in VASP on one structure settled in states up to 0.17 eV per atom apart."], "values": {"net spin moment": 5.0}, "minus_measured": {"net spin moment": -0.04}, "volume_above_measured_percent": -4.1, "magnetic_order": "ferromagnetic"}, {"method": "OFR2, of the spins alone", "program": "VASP 6.6.1", "values": {"net spin moment": 5.02}, "minus_measured": {"net spin moment": -0.02}, "volume_above_measured_percent": -4.8, "magnetic_order": "ferromagnetic"}, {"method": "revTPSS, of the spins alone", "program": "VASP 6.6.1", "values": {"net spin moment": 5.01}, "minus_measured": {"net spin moment": -0.03}, "volume_above_measured_percent": -5.2, "magnetic_order": "ferromagnetic"}, {"method": "r²SCAN+D3, of the spins alone", "program": "our DFT code", "notes": ["In our tests, without D3, r²SCAN made most magnetic metals' net moments too large, a few by over half. A weak moment can be several times too large, and even a large one may not be real."], "values": {"net spin moment": 5.14}, "minus_measured": {"net spin moment": 0.1}, "volume_above_measured_percent": -4.7, "magnetic_order": "ferromagnetic", "vCPU_hours": 0.91, "longest_run": "Our DFT code, r²SCAN+D3 single point (8 atoms, 512 k-points, spin-polarised, light settings): 3.3 min on 4 vCPUs (Intel Xeon)"}, {"method": "r²SCAN+D4, of the spins alone", "program": "our DFT code", "notes": ["In our tests, without D4, r²SCAN made most magnetic metals' net moments too large, a few by over half. A weak moment can be several times too large, and even a large one may not be real."], "values": {"net spin moment": 5.14}, "minus_measured": {"net spin moment": 0.1}, "volume_above_measured_percent": -4.3, "magnetic_order": "ferromagnetic", "vCPU_hours": 0.98, "longest_run": "Our DFT code, r²SCAN+D4 single point (8 atoms, 512 k-points, spin-polarised, light settings): 4.7 min on 4 vCPUs (Intel Xeon)"}, {"method": "r²SCAN+rVV10, of the spins alone", "program": "our DFT code", "notes": ["In our tests, without rVV10, r²SCAN made most magnetic metals' net moments too large, a few by over half. A weak moment can be several times too large, and even a large one may not be real."], "values": {"net spin moment": 5.15}, "minus_measured": {"net spin moment": 0.11}, "volume_above_measured_percent": -4.3, "magnetic_order": "ferromagnetic", "vCPU_hours": 0.86, "longest_run": "Our DFT code, r²SCAN+rVV10 single point (8 atoms, 512 k-points, spin-polarised, light settings): 2.8 min on 4 vCPUs (Intel Xeon)"}, {"method": "r²SCAN, of the spins alone", "program": "our DFT code", "notes": ["In our tests r²SCAN made most magnetic metals' net moments too large, a few by over half. A weak moment can be several times too large, and even a large one may not be real."], "values": {"net spin moment": 5.16}, "minus_measured": {"net spin moment": 0.12}, "volume_above_measured_percent": -3.4, "magnetic_order": "ferromagnetic", "vCPU_hours": 0.46, "H100_GPU_hours": 0.0013, "longest_run": "Our DFT code, r²SCAN single point (8 atoms, 432 k-points, spin-polarised, light settings): 1.9 min on 4 vCPUs (AMD EPYC 9R45)"}, {"method": "r²SCAN, of the spins alone", "program": "VASP 6.6.1", "notes": ["In our tests r²SCAN made most magnetic metals' net moments too large, a few by over half. A weak moment can be several times too large, and even a large one may not be real."], "values": {"net spin moment": 5.19}, "minus_measured": {"net spin moment": 0.15}, "volume_above_measured_percent": -3.5, "magnetic_order": "ferromagnetic"}, {"method": "r²SCAN, of the spins alone", "program": "ABINIT 10.8.3", "notes": ["In our tests r²SCAN made most magnetic metals' net moments too large, a few by over half. A weak moment can be several times too large, and even a large one may not be real."], "values": {"net spin moment": 5.19}, "minus_measured": {"net spin moment": 0.15}, "volume_above_measured_percent": -3.1, "magnetic_order": "ferromagnetic"}], "hybrid functionals": [{"method": "B3LYP, of the spins alone", "program": "our DFT code", "notes": ["In a magnetic alloy or element, B3LYP has several states of the d orbitals, and one of lower symmetry may lie below this one. In our tests in HSE06 one did in four of eight such metals, by 0.04 to 0.21 eV per atom. Opposed spins can themselves lower the symmetry and reach such a state, so the difference between the two orders may be off by as much."], "values": {"net spin moment": 5.0}, "minus_measured": {"net spin moment": -0.04}, "volume_above_measured_percent": 1.0, "magnetic_order": "ferromagnetic", "vCPU_hours": 11, "H100_GPU_hours": 0.0013, "longest_run": "Our DFT code, B3LYP relaxation (8 atoms, 256 k-points, spin-polarised, 7 steps): 19 min on 16 vCPUs (AMD EPYC)"}, {"method": "HSE06+D3, of the spins alone", "program": "our DFT code", "notes": ["In a magnetic alloy or element, HSE06+D3 has several states of the d orbitals, and one of lower symmetry may lie below this one. In our tests in HSE06 one did in four of eight such metals, by 0.04 to 0.21 eV per atom. Opposed spins can themselves lower the symmetry and reach such a state, so the difference between the two orders may be off by as much."], "values": {"net spin moment": 5.58}, "minus_measured": {"net spin moment": 0.54}, "volume_above_measured_percent": -3.9, "magnetic_order": "ferromagnetic", "vCPU_hours": 5.6, "longest_run": "Our DFT code, HSE06+D3 relaxation (8 atoms, 256 k-points, spin-polarised, 4 steps): 5.6 min on 16 vCPUs (AMD EPYC)"}, {"method": "HSE06, of the spins alone", "program": "our DFT code", "notes": ["In a magnetic alloy or element, HSE06 has several states of the d orbitals, and one of lower symmetry may lie below this one. In our tests in HSE06 one did in four of eight such metals, by 0.04 to 0.21 eV per atom. Opposed spins can themselves lower the symmetry and reach such a state, so the difference between the two orders may be off by as much."], "values": {"net spin moment": 6.05}, "minus_measured": {"net spin moment": 1.01}, "volume_above_measured_percent": 2.6, "magnetic_order": "ferromagnetic", "vCPU_hours": 8.8, "H100_GPU_hours": 0.0013, "longest_run": "Our DFT code, HSE06 relaxation (8 atoms, 256 k-points, spin-polarised, 7 steps): 15 min on 16 vCPUs (Intel Xeon)"}, {"method": "HSEsol, of the spins alone", "program": "our DFT code", "notes": ["In a magnetic alloy or element, HSEsol has several states of the d orbitals, and one of lower symmetry may lie below this one. In our tests in HSE06 one did in four of eight such metals, by 0.04 to 0.21 eV per atom. Opposed spins can themselves lower the symmetry and reach such a state, so the difference between the two orders may be off by as much."], "values": {"net spin moment": 5.45}, "minus_measured": {"net spin moment": 0.41}, "volume_above_measured_percent": -4.2, "magnetic_order": "ferromagnetic", "vCPU_hours": 7.1, "H100_GPU_hours": 0.0013, "longest_run": "Our DFT code, HSEsol relaxation (8 atoms, 256 k-points, spin-polarised, 4 steps): 10 min on 16 vCPUs (Intel Xeon)"}, {"method": "PBE0, of the spins alone", "program": "our DFT code", "notes": ["In a magnetic alloy or element, PBE0 has several states of the d orbitals, and one of lower symmetry may lie below this one. In our tests in HSE06 one did in four of eight such metals, by 0.04 to 0.21 eV per atom. Opposed spins can themselves lower the symmetry and reach such a state, so the difference between the two orders may be off by as much."], "values": {"net spin moment": 5.56}, "minus_measured": {"net spin moment": 0.52}, "volume_above_measured_percent": -0.1, "magnetic_order": "ferromagnetic", "vCPU_hours": 15, "H100_GPU_hours": 0.0013, "longest_run": "Our DFT code, PBE0 relaxation (8 atoms, 256 k-points, spin-polarised, 5 steps): 21 min on 16 vCPUs (Intel Xeon)"}, {"method": "r²SCAN0, of the spins alone", "program": "our DFT code", "notes": ["In a magnetic alloy or element, r²SCAN0 has several states of the d orbitals, and one of lower symmetry may lie below this one. In our tests in HSE06 one did in four of eight such metals, by 0.04 to 0.21 eV per atom. Opposed spins can themselves lower the symmetry and reach such a state, so the difference between the two orders may be off by as much."], "values": {"net spin moment": 7.0}, "minus_measured": {"net spin moment": 1.96}, "volume_above_measured_percent": 6.6, "magnetic_order": "ferromagnetic", "vCPU_hours": 16, "H100_GPU_hours": 0.0013, "longest_run": "Our DFT code, r²SCAN0 relaxation (8 atoms, 256 k-points, spin-polarised, 7 steps): 17 min on 16 vCPUs (AMD EPYC)"}, {"method": "r²SCANh, of the spins alone", "program": "our DFT code", "notes": ["In a magnetic alloy or element, r²SCANh has several states of the d orbitals, and one of lower symmetry may lie below this one. In our tests in HSE06 one did in four of eight such metals, by 0.04 to 0.21 eV per atom. Opposed spins can themselves lower the symmetry and reach such a state, so the difference between the two orders may be off by as much."], "values": {"net spin moment": 5.38}, "minus_measured": {"net spin moment": 0.34}, "volume_above_measured_percent": -3.1, "magnetic_order": "ferromagnetic", "vCPU_hours": 8.1, "H100_GPU_hours": 0.0013, "longest_run": "Our DFT code, r²SCANh relaxation (8 atoms, 256 k-points, spin-polarised, 6 steps): 14 min on 16 vCPUs (Intel Xeon)"}]}, "without_a_value": [{"methods": ["SCAN in VASP"], "why": "Our set-up doesn't run it."}, {"methods": ["PBE+U in our DFT code"], "why": "Our set-up doesn't run it: PBE+U's Hubbard U and elements' energies were fitted to oxides, and don't hold in an alloy."}, {"methods": ["r²SCAN-L in VASP"], "why": "It gave no result. The electrons settled in another state when the bands were calculated."}]}